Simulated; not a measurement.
{"formula": "CdIn2Te4", "space_group": "I-4", "property": "cell", "units": {"volume": "Å³ per atom", "a": "Å", "c": "Å"}, "notes": ["The measured volume is a single paper's, mostly at room temperature, and other papers' can differ from it by 1 or 2%.", "A calculated cell leaves out zero-point and thermal expansion, unless its method names them.", "The starting structure is a measured one from the Crystallography Open Database, with 7 atoms in the primitive cell.", "A method without structure_from relaxed the crystal itself. Its time sums all of its runs on this crystal, with any search of magnetic orders. A method with structure_from starts from that ground state, whose runs its time leaves out, and so does one with relaxed_again_from, which then relaxes the crystal by its own method. Runs on elements and free atoms, which many crystals share, are mostly left out too. Machines differ, so like runs' times can differ severalfold. K-points are counted before symmetry."], "measured": [{"quantity": "volume", "value": 34.1, "conditions": "at an unlisted temperature", "source": "Hahn et al., Zeitschrift für anorganische und allgemeine Chemie 279, 241, 1955; COD 1537379"}, {"quantity": "a", "value": 6.205, "conditions": "at an unlisted temperature", "source": "Hahn et al., Zeitschrift für anorganische und allgemeine Chemie 279, 241, 1955; COD 1537379"}, {"quantity": "c", "value": 12.401, "conditions": "at an unlisted temperature", "source": "Hahn et al., Zeitschrift für anorganische und allgemeine Chemie 279, 241, 1955; COD 1537379"}], "calculated": {"the local density approximation": [{"method": "LDA", "program": "our DFT code", "values": {"volume": 33.19, "a": 6.152, "c": 12.279}, "minus_measured": {"volume": -0.91, "a": -0.053, "c": -0.122}, "volume_above_measured_percent": -2.7, "vCPU_hours": 0.12, "longest_run": "Our DFT code, LDA single point with band energies (7 atoms, 5×5×5 k-mesh, bands at 80 k-points): 26 s on 4 vCPUs (Intel Xeon)"}], "GGAs": [{"method": "AM05", "program": "VASP 6.6.1", "values": {"volume": 35.55, "a": 6.305, "c": 12.52}, "minus_measured": {"volume": 1.45, "a": 0.1, "c": 0.119}, "volume_above_measured_percent": 4.2}, {"method": "BLYP", "program": "our DFT code", "values": {"volume": 40.83, "a": 6.614, "c": 13.069}, "minus_measured": {"volume": 6.73, "a": 0.409, "c": 0.668}, "volume_above_measured_percent": 19.7, "vCPU_hours": 0.11, "longest_run": "Our DFT code, BLYP single point with band energies (7 atoms, 75 k-points, bands at 80 k-points): 27 s on 4 vCPUs (Intel Xeon)"}, {"method": "PBE", "program": "VASP 6.6.1", "values": {"volume": 37.24, "a": 6.407, "c": 12.701}, "minus_measured": {"volume": 3.14, "a": 0.202, "c": 0.3}, "volume_above_measured_percent": 9.2}, {"method": "PBE", "program": "our DFT code", "values": {"volume": 37.26, "a": 6.409, "c": 12.699}, "minus_measured": {"volume": 3.16, "a": 0.204, "c": 0.298}, "volume_above_measured_percent": 9.2, "vCPU_hours": 0.1, "longest_run": "Our DFT code, PBE single point with band energies (7 atoms, 5×5×5 k-mesh, bands at 80 k-points): 27 s on 4 vCPUs (Intel Xeon)"}, {"method": "PBEsol", "program": "our DFT code", "values": {"volume": 34.48, "a": 6.234, "c": 12.42}, "minus_measured": {"volume": 0.38, "a": 0.029, "c": 0.019}, "volume_above_measured_percent": 1.1, "vCPU_hours": 0.12, "longest_run": "Our DFT code, PBEsol single point with band energies (7 atoms, 5×5×5 k-mesh, bands at 80 k-points): 22 s on 4 vCPUs (Intel Xeon)"}, {"method": "PBEsol", "program": "VASP 6.6.1", "values": {"volume": 34.52, "a": 6.25, "c": 12.371}, "minus_measured": {"volume": 0.42, "a": 0.045, "c": -0.03}, "volume_above_measured_percent": 1.2}, {"method": "revPBE", "program": "our DFT code", "values": {"volume": 39.11, "a": 6.524, "c": 12.865}, "minus_measured": {"volume": 5.01, "a": 0.319, "c": 0.464}, "volume_above_measured_percent": 14.7, "vCPU_hours": 0.12, "longest_run": "Our DFT code, revPBE single point with band energies (7 atoms, 75 k-points, bands at 80 k-points): 23 s on 4 vCPUs (Intel Xeon)"}, {"method": "RPBE", "program": "our DFT code", "values": {"volume": 39.83, "a": 6.567, "c": 12.929}, "minus_measured": {"volume": 5.73, "a": 0.362, "c": 0.528}, "volume_above_measured_percent": 16.8, "vCPU_hours": 0.12, "longest_run": "Our DFT code, RPBE single point with band energies (7 atoms, 75 k-points, bands at 80 k-points): 22 s on 4 vCPUs (Intel Xeon)"}], "GGAs with dispersion forces": [{"method": "BEEF-vdW", "program": "VASP 6.6.1", "values": {"volume": 38.03, "a": 6.452, "c": 12.792}, "minus_measured": {"volume": 3.93, "a": 0.247, "c": 0.391}, "volume_above_measured_percent": 11.5}, {"method": "optB86b-vdW", "program": "VASP 6.6.1", "values": {"volume": 35.37, "a": 6.287, "c": 12.527}, "minus_measured": {"volume": 1.27, "a": 0.082, "c": 0.126}, "volume_above_measured_percent": 3.7}, {"method": "optB88-vdW", "program": "VASP 6.6.1", "values": {"volume": 36.19, "a": 6.335, "c": 12.626}, "minus_measured": {"volume": 2.09, "a": 0.13, "c": 0.225}, "volume_above_measured_percent": 6.1}, {"method": "PBE+D3", "program": "our DFT code", "values": {"volume": 34.68, "a": 6.244, "c": 12.454}, "minus_measured": {"volume": 0.58, "a": 0.039, "c": 0.053}, "volume_above_measured_percent": 1.7, "vCPU_hours": 0.11, "longest_run": "Our DFT code, PBE+D3 single point with band energies (7 atoms, 5×5×5 k-mesh, bands at 80 k-points): 22 s on 4 vCPUs (Intel Xeon)"}, {"method": "rev-vdW-DF2", "program": "VASP 6.6.1", "values": {"volume": 35.56, "a": 6.298, "c": 12.552}, "minus_measured": {"volume": 1.46, "a": 0.093, "c": 0.151}, "volume_above_measured_percent": 4.3}, {"method": "revPBE+D3", "program": "our DFT code", "values": {"volume": 34.0, "a": 6.201, "c": 12.378}, "minus_measured": {"volume": -0.1, "a": -0.004, "c": -0.023}, "volume_above_measured_percent": -0.3, "vCPU_hours": 0.12, "longest_run": "Our DFT code, revPBE+D3 single point with band energies (7 atoms, 5×5×5 k-mesh, bands at 80 k-points): 21 s on 4 vCPUs (Intel Xeon)"}, {"method": "rVV10", "program": "VASP 6.6.1", "values": {"volume": 36.75, "a": 6.364, "c": 12.703}, "minus_measured": {"volume": 2.65, "a": 0.159, "c": 0.302}, "volume_above_measured_percent": 7.8}, {"method": "vdW-DF-cx", "program": "VASP 6.6.1", "values": {"volume": 34.68, "a": 6.259, "c": 12.396}, "minus_measured": {"volume": 0.58, "a": 0.054, "c": -0.005}, "volume_above_measured_percent": 1.7}, {"method": "vdW-DF2", "program": "VASP 6.6.1", "values": {"volume": 40.34, "a": 6.57, "c": 13.084}, "minus_measured": {"volume": 6.24, "a": 0.365, "c": 0.683}, "volume_above_measured_percent": 18.3}, {"method": "vdW-DF3-opt2", "program": "VASP 6.6.1", "values": {"volume": 35.26, "a": 6.279, "c": 12.52}, "minus_measured": {"volume": 1.16, "a": 0.074, "c": 0.119}, "volume_above_measured_percent": 3.4}], "meta-GGAs": [{"method": "LAK", "program": "VASP 6.6.1", "values": {"volume": 38.71, "a": 6.495, "c": 12.846}, "minus_measured": {"volume": 4.61, "a": 0.29, "c": 0.445}, "volume_above_measured_percent": 13.5}, {"method": "MS2", "program": "VASP 6.6.1", "values": {"volume": 35.39, "a": 6.296, "c": 12.499}, "minus_measured": {"volume": 1.29, "a": 0.091, "c": 0.098}, "volume_above_measured_percent": 3.8}, {"method": "revTPSS", "program": "VASP 6.6.1", "values": {"volume": 35.65, "a": 6.317, "c": 12.508}, "minus_measured": {"volume": 1.55, "a": 0.112, "c": 0.107}, "volume_above_measured_percent": 4.5}, {"method": "r²SCAN", "program": "our DFT code", "values": {"volume": 36.36, "a": 6.362, "c": 12.578}, "minus_measured": {"volume": 2.26, "a": 0.157, "c": 0.177}, "volume_above_measured_percent": 6.6, "vCPU_hours": 0.12, "longest_run": "Our DFT code, r²SCAN single point with band energies (7 atoms, 36 k-points, bands at 49 k-points): 15 s on 4 vCPUs (AMD EPYC)"}, {"method": "r²SCAN", "program": "VASP 6.6.1", "values": {"volume": 36.34, "a": 6.36, "c": 12.58}, "minus_measured": {"volume": 2.24, "a": 0.155, "c": 0.179}, "volume_above_measured_percent": 6.6}, {"method": "r²SCAN", "program": "ABINIT 10.8.3", "values": {"volume": 36.31, "a": 6.359, "c": 12.573}, "minus_measured": {"volume": 2.21, "a": 0.154, "c": 0.172}, "volume_above_measured_percent": 6.5}, {"method": "r²SCAN+D3", "program": "our DFT code", "values": {"volume": 35.39, "a": 6.299, "c": 12.485}, "minus_measured": {"volume": 1.29, "a": 0.094, "c": 0.084}, "volume_above_measured_percent": 3.8, "vCPU_hours": 0.097, "longest_run": "Our DFT code, r²SCAN+D3 single point with band energies (7 atoms, 36 k-points, bands at 49 k-points): 18 s on 4 vCPUs (Intel Xeon)"}, {"method": "r²SCAN+D4", "program": "our DFT code", "values": {"volume": 35.66, "a": 6.317, "c": 12.511}, "minus_measured": {"volume": 1.56, "a": 0.112, "c": 0.11}, "volume_above_measured_percent": 4.6, "vCPU_hours": 0.092, "longest_run": "Our DFT code, r²SCAN+D4 single point with band energies (7 atoms, 36 k-points, bands at 49 k-points): 18 s on 4 vCPUs (Intel Xeon)"}, {"method": "r²SCAN+rVV10", "program": "our DFT code", "values": {"volume": 35.27, "a": 6.292, "c": 12.475}, "minus_measured": {"volume": 1.17, "a": 0.087, "c": 0.074}, "volume_above_measured_percent": 3.4, "vCPU_hours": 0.12, "longest_run": "Our DFT code, r²SCAN+rVV10 relaxation (7 atoms, 36 k-points, 5 steps): 21 s on 4 vCPUs (Intel Xeon Platinum 8488C)"}, {"method": "SCAN", "program": "VASP 6.6.1", "values": {"volume": 35.85, "a": 6.326, "c": 12.54}, "minus_measured": {"volume": 1.75, "a": 0.121, "c": 0.139}, "volume_above_measured_percent": 5.1}], "hybrid functionals": [{"method": "B3LYP", "program": "our DFT code", "values": {"volume": 39.12, "a": 6.53, "c": 12.842}, "minus_measured": {"volume": 5.02, "a": 0.325, "c": 0.441}, "volume_above_measured_percent": 14.7, "vCPU_hours": 0.44, "longest_run": "Our DFT code, B3LYP single point with band energies (7 atoms, 4×4×4 k-mesh, bands at 1 k-point): 39 s on 16 vCPUs (AMD EPYC)"}, {"method": "HSE06", "program": "our DFT code", "values": {"volume": 36.42, "a": 6.374, "c": 12.549}, "minus_measured": {"volume": 2.32, "a": 0.169, "c": 0.148}, "volume_above_measured_percent": 6.8, "vCPU_hours": 0.72, "longest_run": "Our DFT code, HSE06 single point with band energies (7 atoms, 75 k-points, bands at 4 k-points): 76 s on 16 vCPUs (Intel Xeon)"}, {"method": "HSE06", "program": "VASP 6.6.1", "values": {"volume": 36.28, "a": 6.364, "c": 12.54}, "minus_measured": {"volume": 2.18, "a": 0.159, "c": 0.139}, "volume_above_measured_percent": 6.4}, {"method": "HSE06+D3", "program": "our DFT code", "values": {"volume": 33.51, "a": 6.185, "c": 12.265}, "minus_measured": {"volume": -0.59, "a": -0.02, "c": -0.136}, "volume_above_measured_percent": -1.7, "vCPU_hours": 0.51, "longest_run": "Our DFT code, r²SCAN+rVV10 single point with band energies (7 atoms, 36 k-points, bands at 62 k-points): 51 s on 4 vCPUs (AMD EPYC 7R43)"}, {"method": "HSEsol", "program": "our DFT code", "values": {"volume": 34.62, "a": 6.26, "c": 12.365}, "minus_measured": {"volume": 0.52, "a": 0.055, "c": -0.036}, "volume_above_measured_percent": 1.5, "vCPU_hours": 1.7, "longest_run": "Our DFT code, HSEsol relaxation (7 atoms, 3×3×3 k-mesh, 5 steps): 4.5 min on 16 vCPUs (AMD EPYC)"}, {"method": "PBE0", "program": "our DFT code", "values": {"volume": 36.3, "a": 6.367, "c": 12.536}, "minus_measured": {"volume": 2.2, "a": 0.162, "c": 0.135}, "volume_above_measured_percent": 6.4, "vCPU_hours": 0.99, "longest_run": "Our DFT code, PBE0 single point with band energies (7 atoms, 75 k-points, bands at 4 k-points): 2.7 min on 16 vCPUs (Intel Xeon)"}, {"method": "r²SCAN0", "program": "our DFT code", "values": {"volume": 35.92, "a": 6.346, "c": 12.487}, "minus_measured": {"volume": 1.82, "a": 0.141, "c": 0.086}, "volume_above_measured_percent": 5.3, "vCPU_hours": 1.1, "longest_run": "Our DFT code, r²SCAN0 single point with band energies (7 atoms, 75 k-points, bands at 4 k-points): 2.9 min on 16 vCPUs (Intel Xeon)"}, {"method": "r²SCANh", "program": "our DFT code", "values": {"volume": 36.2, "a": 6.362, "c": 12.524}, "minus_measured": {"volume": 2.1, "a": 0.157, "c": 0.123}, "volume_above_measured_percent": 6.2, "vCPU_hours": 0.43, "longest_run": "Our DFT code, r²SCANh single point with band energies (7 atoms, 75 k-points, bands at 4 k-points): 45 s on 16 vCPUs (AMD EPYC)"}]}, "without_a_value": [{"methods": ["r²SCAN-L in VASP"], "why": "Our set-up doesn't run it."}, {"methods": ["OFR2 in VASP"], "why": "Our set-up doesn't run it."}]}